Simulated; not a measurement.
{"formula": "Bi2Ga4O9", "space_group": "Pbam", "property": "cell", "units": {"volume": "Å³ per atom", "a": "Å", "b": "Å", "c": "Å"}, "notes": ["The measured volume is a single paper's, mostly at room temperature, and other papers' can differ from it by 1 or 2%.", "A calculated cell leaves out zero-point and thermal expansion, unless its method names them.", "The starting structure is a measured one from the Crystallography Open Database, with 30 atoms in the primitive cell.", "A method without structure_from relaxed the crystal itself. Its time sums all of its runs on this crystal, with any search of magnetic orders. A method with structure_from starts from that ground state, whose runs its time leaves out, and so does one with relaxed_again_from, which then relaxes the crystal by its own method. Runs on elements and free atoms, which many crystals share, are mostly left out too. Machines differ, so like runs' times can differ severalfold. K-points are counted before symmetry."], "measured": [{"quantity": "volume", "value": 12.95, "conditions": "at 300 K", "source": "Liu et al., Inorganic Chemistry, 2015; COD 4342602"}, {"quantity": "a", "value": 7.93, "conditions": "at 300 K", "source": "Liu et al., Inorganic Chemistry, 2015; COD 4342602"}, {"quantity": "b", "value": 8.305, "conditions": "at 300 K", "source": "Liu et al., Inorganic Chemistry, 2015; COD 4342602"}, {"quantity": "c", "value": 5.898, "conditions": "at 300 K", "source": "Liu et al., Inorganic Chemistry, 2015; COD 4342602"}], "calculated": {"the local density approximation": [{"method": "LDA", "program": "our DFT code", "values": {"volume": 12.55, "a": 7.796, "b": 8.248, "c": 5.857}, "minus_measured": {"volume": -0.4, "a": -0.134, "b": -0.057, "c": -0.041}, "volume_above_measured_percent": -3.0, "vCPU_hours": 0.12, "longest_run": "Our DFT code, LDA relaxation (30 atoms, 24 k-points, 6 steps): 17 s on 4 vCPUs (AMD EPYC)"}], "GGAs": [{"method": "AM05", "program": "VASP 6.6.1", "values": {"volume": 13.18, "a": 7.957, "b": 8.368, "c": 5.937}, "minus_measured": {"volume": 0.23, "a": 0.027, "b": 0.063, "c": 0.039}, "volume_above_measured_percent": 1.8}, {"method": "BLYP", "program": "our DFT code", "values": {"volume": 14.18, "a": 8.167, "b": 8.586, "c": 6.066}, "minus_measured": {"volume": 1.23, "a": 0.237, "b": 0.281, "c": 0.168}, "volume_above_measured_percent": 9.5, "vCPU_hours": 0.14, "longest_run": "Our DFT code, BLYP relaxation (30 atoms, 24 k-points, 8 steps): 24 s on 4 vCPUs (AMD EPYC)"}, {"method": "PBE", "program": "our DFT code", "values": {"volume": 13.64, "a": 8.058, "b": 8.465, "c": 6}, "minus_measured": {"volume": 0.69, "a": 0.128, "b": 0.16, "c": 0.102}, "volume_above_measured_percent": 5.4, "vCPU_hours": 0.13, "longest_run": "Our DFT code, PBE relaxation (30 atoms, 24 k-points, 7 steps): 20 s on 4 vCPUs (AMD EPYC)"}, {"method": "PBEsol", "program": "our DFT code", "values": {"volume": 13.02, "a": 7.908, "b": 8.34, "c": 5.922}, "minus_measured": {"volume": 0.07, "a": -0.022, "b": 0.035, "c": 0.024}, "volume_above_measured_percent": 0.5, "vCPU_hours": 0.13, "longest_run": "Our DFT code, PBEsol single point (30 atoms, 120 k-points): 19 s on 4 vCPUs (AMD EPYC)"}, {"method": "revPBE", "program": "our DFT code", "values": {"volume": 14.02, "a": 8.148, "b": 8.54, "c": 6.043}, "minus_measured": {"volume": 1.07, "a": 0.218, "b": 0.235, "c": 0.145}, "volume_above_measured_percent": 8.3, "vCPU_hours": 0.14, "longest_run": "Our DFT code, revPBE relaxation (30 atoms, 24 k-points, 8 steps): 24 s on 4 vCPUs (AMD EPYC)"}, {"method": "RPBE", "program": "our DFT code", "values": {"volume": 14.16, "a": 8.181, "b": 8.568, "c": 6.059}, "minus_measured": {"volume": 1.21, "a": 0.251, "b": 0.263, "c": 0.161}, "volume_above_measured_percent": 9.3, "vCPU_hours": 0.14, "longest_run": "Our DFT code, RPBE relaxation (30 atoms, 24 k-points, 8 steps): 22 s on 4 vCPUs (AMD EPYC)"}], "GGAs with dispersion forces": [{"method": "BEEF-vdW", "program": "VASP 6.6.1", "values": {"volume": 13.82, "a": 8.09, "b": 8.508, "c": 6.023}, "minus_measured": {"volume": 0.87, "a": 0.16, "b": 0.203, "c": 0.125}, "volume_above_measured_percent": 6.7}, {"method": "optB86b-vdW", "program": "VASP 6.6.1", "values": {"volume": 13.22, "a": 7.947, "b": 8.384, "c": 5.954}, "minus_measured": {"volume": 0.27, "a": 0.017, "b": 0.079, "c": 0.056}, "volume_above_measured_percent": 2.1}, {"method": "optB88-vdW", "program": "VASP 6.6.1", "values": {"volume": 13.38, "a": 7.979, "b": 8.418, "c": 5.975}, "minus_measured": {"volume": 0.43, "a": 0.049, "b": 0.113, "c": 0.077}, "volume_above_measured_percent": 3.3}, {"method": "PBE+D3", "program": "our DFT code", "values": {"volume": 13.26, "a": 7.959, "b": 8.387, "c": 5.959}, "minus_measured": {"volume": 0.31, "a": 0.029, "b": 0.082, "c": 0.061}, "volume_above_measured_percent": 2.4, "vCPU_hours": 0.16, "longest_run": "Our DFT code, PBE+D3 single point (30 atoms, 120 k-points): 20 s on 4 vCPUs (AMD EPYC)"}, {"method": "rev-vdW-DF2", "program": "VASP 6.6.1", "values": {"volume": 13.28, "a": 7.961, "b": 8.396, "c": 5.962}, "minus_measured": {"volume": 0.33, "a": 0.031, "b": 0.091, "c": 0.064}, "volume_above_measured_percent": 2.6}, {"method": "revPBE+D3", "program": "our DFT code", "values": {"volume": 13.25, "a": 7.957, "b": 8.38, "c": 5.959}, "minus_measured": {"volume": 0.3, "a": 0.027, "b": 0.075, "c": 0.061}, "volume_above_measured_percent": 2.3, "vCPU_hours": 0.18, "longest_run": "Our DFT code, revPBE+D3 single point (30 atoms, 120 k-points): 19 s on 4 vCPUs (AMD EPYC)"}, {"method": "rVV10", "program": "VASP 6.6.1", "values": {"volume": 13.64, "a": 8.01, "b": 8.484, "c": 6.022}, "minus_measured": {"volume": 0.69, "a": 0.08, "b": 0.179, "c": 0.124}, "volume_above_measured_percent": 5.4}, {"method": "vdW-DF-cx", "program": "VASP 6.6.1", "values": {"volume": 13.08, "a": 7.912, "b": 8.354, "c": 5.935}, "minus_measured": {"volume": 0.13, "a": -0.018, "b": 0.049, "c": 0.037}, "volume_above_measured_percent": 1.0}, {"method": "vdW-DF2", "program": "VASP 6.6.1", "values": {"volume": 14.35, "a": 8.176, "b": 8.622, "c": 6.106}, "minus_measured": {"volume": 1.4, "a": 0.246, "b": 0.317, "c": 0.208}, "volume_above_measured_percent": 10.8}, {"method": "vdW-DF3-opt2", "program": "VASP 6.6.1", "values": {"volume": 13.22, "a": 7.944, "b": 8.384, "c": 5.954}, "minus_measured": {"volume": 0.27, "a": 0.014, "b": 0.079, "c": 0.056}, "volume_above_measured_percent": 2.1}], "meta-GGAs": [{"method": "LAK", "program": "VASP 6.6.1", "values": {"volume": 13.47, "a": 8.051, "b": 8.415, "c": 5.964}, "minus_measured": {"volume": 0.52, "a": 0.121, "b": 0.11, "c": 0.066}, "volume_above_measured_percent": 4.0}, {"method": "MS2", "program": "VASP 6.6.1", "values": {"volume": 13.04, "a": 7.932, "b": 8.332, "c": 5.921}, "minus_measured": {"volume": 0.09, "a": 0.002, "b": 0.027, "c": 0.023}, "volume_above_measured_percent": 0.7}, {"method": "revTPSS", "program": "VASP 6.6.1", "values": {"volume": 13.21, "a": 7.953, "b": 8.375, "c": 5.95}, "minus_measured": {"volume": 0.26, "a": 0.023, "b": 0.07, "c": 0.052}, "volume_above_measured_percent": 2.0}, {"method": "r²SCAN", "program": "our DFT code", "values": {"volume": 13.03, "a": 7.965, "b": 8.311, "c": 5.906}, "minus_measured": {"volume": 0.08, "a": 0.035, "b": 0.006, "c": 0.008}, "volume_above_measured_percent": 0.6, "vCPU_hours": 0.23, "longest_run": "Our DFT code, r²SCAN single point with band energies (30 atoms, 24 k-points, bands at 29 k-points): 1.8 min on 4 vCPUs (AMD EPYC 7571)"}, {"method": "r²SCAN", "program": "VASP 6.6.1", "values": {"volume": 13.09, "a": 7.971, "b": 8.329, "c": 5.915}, "minus_measured": {"volume": 0.14, "a": 0.041, "b": 0.024, "c": 0.017}, "volume_above_measured_percent": 1.1}, {"method": "r²SCAN+D3", "program": "our DFT code", "values": {"volume": 12.87, "a": 7.921, "b": 8.28, "c": 5.888}, "minus_measured": {"volume": -0.08, "a": -0.009, "b": -0.025, "c": -0.01}, "volume_above_measured_percent": -0.6, "vCPU_hours": 0.24, "longest_run": "Our DFT code, r²SCAN+D3 single point with band energies (30 atoms, 24 k-points, bands at 56 k-points): 22 s on 16 vCPUs (Intel Xeon)"}, {"method": "r²SCAN+D4", "program": "our DFT code", "values": {"volume": 12.87, "a": 7.923, "b": 8.279, "c": 5.888}, "minus_measured": {"volume": -0.08, "a": -0.007, "b": -0.026, "c": -0.01}, "volume_above_measured_percent": -0.6, "vCPU_hours": 0.24, "longest_run": "Our DFT code, r²SCAN+D4 single point with band energies (30 atoms, 24 k-points, bands at 56 k-points): 26 s on 16 vCPUs (Intel Xeon)"}, {"method": "r²SCAN+rVV10", "program": "our DFT code", "values": {"volume": 12.85, "a": 7.914, "b": 8.276, "c": 5.886}, "minus_measured": {"volume": -0.1, "a": -0.016, "b": -0.029, "c": -0.012}, "volume_above_measured_percent": -0.8, "vCPU_hours": 0.32, "longest_run": "Our DFT code, r²SCAN+rVV10 single point with band energies (30 atoms, 24 k-points, bands at 56 k-points): 24 s on 16 vCPUs (Intel Xeon)"}, {"method": "SCAN", "program": "VASP 6.6.1", "values": {"volume": 13.01, "a": 7.951, "b": 8.311, "c": 5.905}, "minus_measured": {"volume": 0.06, "a": 0.021, "b": 0.006, "c": 0.007}, "volume_above_measured_percent": 0.4}], "hybrid functionals": [{"method": "B3LYP", "program": "our DFT code", "values": {"volume": 13.56, "a": 8.079, "b": 8.432, "c": 5.973}, "minus_measured": {"volume": 0.61, "a": 0.149, "b": 0.127, "c": 0.075}, "volume_above_measured_percent": 4.8, "vCPU_hours": 1.6, "longest_run": "Our DFT code, B3LYP relaxation (30 atoms, 12 k-points, 7 steps): 4.3 min on 16 vCPUs (Intel Xeon)"}, {"method": "HSE06", "program": "our DFT code", "values": {"volume": 13.11, "a": 7.991, "b": 8.323, "c": 5.914}, "minus_measured": {"volume": 0.16, "a": 0.061, "b": 0.018, "c": 0.016}, "volume_above_measured_percent": 1.3, "vCPU_hours": 0.95, "longest_run": "Our DFT code, r²SCAN single point (30 atoms, 120 k-points): 59 s on 16 vCPUs (Intel Xeon)"}, {"method": "HSE06+D3", "program": "our DFT code", "values": {"volume": 12.71, "a": 7.881, "b": 8.246, "c": 5.869}, "minus_measured": {"volume": -0.24, "a": -0.049, "b": -0.059, "c": -0.029}, "volume_above_measured_percent": -1.8, "vCPU_hours": 0.87, "longest_run": "Our DFT code, HSE06+D3 relaxation (30 atoms, 12 k-points, 5 steps): 76 s on 16 vCPUs (Intel Xeon)"}, {"method": "HSEsol", "program": "our DFT code", "values": {"volume": 12.71, "a": 7.89, "b": 8.241, "c": 5.863}, "minus_measured": {"volume": -0.24, "a": -0.04, "b": -0.064, "c": -0.035}, "volume_above_measured_percent": -1.9, "vCPU_hours": 1.8, "longest_run": "Our DFT code, HSEsol relaxation (30 atoms, 12 k-points, 5 steps): 3.8 min on 16 vCPUs (AMD EPYC)"}, {"method": "PBE0", "program": "our DFT code", "values": {"volume": 13.09, "a": 7.987, "b": 8.318, "c": 5.912}, "minus_measured": {"volume": 0.14, "a": 0.057, "b": 0.013, "c": 0.014}, "volume_above_measured_percent": 1.1, "vCPU_hours": 0.95, "longest_run": "Our DFT code, PBE0 single point with band energies (30 atoms, 16 k-points, bands at 2 k-points): 92 s on 16 vCPUs (Intel Xeon)"}, {"method": "r²SCAN0", "program": "our DFT code", "values": {"volume": 12.77, "a": 7.935, "b": 8.241, "c": 5.861}, "minus_measured": {"volume": -0.18, "a": 0.005, "b": -0.064, "c": -0.037}, "volume_above_measured_percent": -1.3, "vCPU_hours": 0.9, "longest_run": "Our DFT code, r²SCAN0 relaxation (30 atoms, 12 k-points, 6 steps): 75 s on 16 vCPUs (Intel Xeon)"}, {"method": "r²SCANh", "program": "our DFT code", "values": {"volume": 12.93, "a": 7.955, "b": 8.285, "c": 5.886}, "minus_measured": {"volume": -0.02, "a": 0.025, "b": -0.02, "c": -0.012}, "volume_above_measured_percent": -0.1, "vCPU_hours": 0.95, "longest_run": "Our DFT code, r²SCANh single point with band energies (30 atoms, 16 k-points, bands at 2 k-points): 85 s on 16 vCPUs (AMD EPYC)"}]}, "without_a_value": [{"methods": ["OFR2 in VASP"], "why": "Our set-up doesn't run it."}, {"methods": ["AFQMC on the volume, on r²SCAN in our DFT code"], "why": "Our set-up doesn't run it: Its cell has over 168 electrons to be walked, which is too many for the memory that a run is given here."}]}